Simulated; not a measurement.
{"formula": "Be", "space_group": "P6_3/mmc", "property": "stiffness", "units": {"bulk modulus": "GPa", "isotropic shear modulus": "GPa", "isotropic Young's modulus": "GPa", "elastic constant C₁₁": "GPa", "elastic constant C₁₂": "GPa", "elastic constant C₁₃": "GPa", "elastic constant C₃₃": "GPa", "elastic constant C₄₄": "GPa"}, "notes": ["Crystals usually soften as they warm, so a modulus that is measured at room temperature tends to lie below the true one at 0 K.", "The starting structure is a measured one from the Crystallography Open Database, with 2 atoms in the primitive cell.", "A method without structure_from relaxed the crystal itself. Its time sums all of its runs on this crystal, with any search of magnetic orders. A method with structure_from starts from that ground state, whose runs its time leaves out, and so does one with relaxed_again_from, which then relaxes the crystal by its own method. Runs on elements and free atoms, which many crystals share, are mostly left out too. Machines differ, so like runs' times can differ severalfold. K-points are counted before symmetry."], "notes_on_several_methods": [{"methods": ["B3LYP", "PBE0", "r²SCAN0", "r²SCANh"], "note": "With unscreened exchange a metal's shear constants may be further off."}], "caution": "Some of these results are doubtful; see the notes after them.", "measured": [{"quantity": "bulk modulus", "value": 114, "conditions": "at room temperature, by x-ray diffraction under pressure, on a single crystal", "source": "Lazicki et al., Physical Review B, 2012"}, {"quantity": "isotropic shear modulus", "value": 151, "conditions": "at room temperature, from the elastic constants, on a single crystal", "source": "assessed by Tromans, International Journal of Research and Reviews in Applied Sciences, 2011"}, {"quantity": "isotropic Young's modulus", "value": 312, "conditions": "at room temperature, from the elastic constants, on a single crystal", "source": "assessed by Tromans, International Journal of Research and Reviews in Applied Sciences, 2011"}, {"quantity": "isotropic Poisson's ratio", "value": 0.033, "conditions": "at room temperature, from the elastic constants, on a single crystal", "source": "assessed by Tromans, International Journal of Research and Reviews in Applied Sciences, 2011"}, {"quantity": "elastic constant C₁₁", "value": 293.6, "conditions": "at room temperature, on a single crystal", "source": "quoted by Yousefpour and Bhattacharya, arXiv:2612.09144, 2026"}, {"quantity": "elastic constant C₁₂", "value": 26.8, "conditions": "at room temperature, on a single crystal", "source": "quoted by Yousefpour and Bhattacharya, arXiv:2612.09144, 2026"}, {"quantity": "elastic constant C₁₃", "value": 14, "conditions": "at room temperature, on a single crystal", "source": "quoted by Yousefpour and Bhattacharya, arXiv:2612.09144, 2026"}, {"quantity": "elastic constant C₃₃", "value": 356.7, "conditions": "at room temperature, on a single crystal", "source": "quoted by Yousefpour and Bhattacharya, arXiv:2612.09144, 2026"}, {"quantity": "elastic constant C₄₄", "value": 162.2, "conditions": "at room temperature, on a single crystal", "source": "quoted by Yousefpour and Bhattacharya, arXiv:2612.09144, 2026"}], "calculated": {"learned potentials": [{"method": "PET-MAD, Reuss's bound at 300 K, on a structure that the potential relaxed and DFT didn't", "program": "the learned potential PET-MAD", "relaxed_again_from": "r²SCAN", "calculation": "quasi-harmonic phonons in a learned potential", "values": {"bulk modulus": 114}, "details": {"bulk modulus": "and 113.7 at 0 K without vibrations"}, "minus_measured": {"bulk modulus": 0}, "vCPU_hours": 0.052, "longest_run": "The learned potential PET-MAD, relaxation, and quasi-harmonic phonons in supercells (2-atom unit cell): 36 s on 4 vCPUs (Intel Xeon)"}, {"method": "PET-OMAD, Reuss's bound at 300 K, on a structure that the potential relaxed and DFT didn't", "program": "the learned potential PET-OMAD", "relaxed_again_from": "r²SCAN", "calculation": "quasi-harmonic phonons in a learned potential", "values": {"bulk modulus": 103}, "details": {"bulk modulus": "and 120.9 at 0 K without vibrations"}, "minus_measured": {"bulk modulus": -11}, "vCPU_hours": 0.039, "longest_run": "The learned potential PET-OMAD, relaxation, and quasi-harmonic phonons in supercells (2-atom unit cell): 22 s on 4 vCPUs (Intel Xeon)"}], "the local density approximation": [{"method": "LDA", "program": "our DFT code", "structure_from": "LDA", "calculation": "small strains", "values": {"bulk modulus": 132, "isotropic shear modulus": 168, "isotropic Young's modulus": 353, "isotropic Poisson's ratio": 0.0531, "elastic constant C₁₁": 334, "elastic constant C₁₂": 31.3, "elastic constant C₁₃": 12.3, "elastic constant C₃₃": 408, "elastic constant C₄₄": 175}, "minus_measured": {"bulk modulus": 18, "isotropic shear modulus": 17, "isotropic Young's modulus": 41, "isotropic Poisson's ratio": 0.0201, "elastic constant C₁₁": 40, "elastic constant C₁₂": 4.5, "elastic constant C₁₃": -1.7, "elastic constant C₃₃": 51, "elastic constant C₄₄": 13}, "vCPU_hours": 0.12, "longest_run": "Our DFT code, LDA relaxation in a fixed cell for the elastic constants (2 atoms, 29,808 k-points, 3 steps): 19 s on 16 vCPUs (AMD EPYC)"}], "GGAs": [{"method": "AM05", "program": "VASP 6.6.1", "structure_from": "AM05", "calculation": "small strains", "values": {"bulk modulus": 124, "isotropic shear modulus": 160, "isotropic Young's modulus": 335, "isotropic Poisson's ratio": 0.0492, "elastic constant C₁₁": 315, "elastic constant C₁₂": 29.6, "elastic constant C₁₃": 8.3, "elastic constant C₃₃": 395, "elastic constant C₄₄": 166}, "minus_measured": {"bulk modulus": 10, "isotropic shear modulus": 9, "isotropic Young's modulus": 23, "isotropic Poisson's ratio": 0.0162, "elastic constant C₁₁": 21, "elastic constant C₁₂": 2.8, "elastic constant C₁₃": -5.7, "elastic constant C₃₃": 38, "elastic constant C₄₄": 4}}, {"method": "BLYP", "program": "our DFT code", "structure_from": "BLYP", "calculation": "small strains", "values": {"bulk modulus": 121, "isotropic shear modulus": 151, "isotropic Young's modulus": 320, "isotropic Poisson's ratio": 0.0591, "elastic constant C₁₁": 299, "elastic constant C₁₂": 24.9, "elastic constant C₁₃": 21.4, "elastic constant C₃₃": 358, "elastic constant C₄₄": 162}, "minus_measured": {"bulk modulus": 7, "isotropic shear modulus": 0, "isotropic Young's modulus": 8, "isotropic Poisson's ratio": 0.0261, "elastic constant C₁₁": 5, "elastic constant C₁₂": -1.9, "elastic constant C₁₃": 7.4, "elastic constant C₃₃": 1, "elastic constant C₄₄": 0}, "vCPU_hours": 0.084, "longest_run": "Our DFT code, BLYP relaxation in a fixed cell for the elastic constants (2 atoms, 29,808 k-points, 3 steps): 10 s on 16 vCPUs (AMD EPYC)"}, {"method": "PBE", "program": "our DFT code", "structure_from": "PBE", "calculation": "small strains", "values": {"bulk modulus": 124, "isotropic shear modulus": 158, "isotropic Young's modulus": 332, "isotropic Poisson's ratio": 0.0522, "elastic constant C₁₁": 315, "elastic constant C₁₂": 28.8, "elastic constant C₁₃": 11.6, "elastic constant C₃₃": 380, "elastic constant C₄₄": 165}, "minus_measured": {"bulk modulus": 10, "isotropic shear modulus": 7, "isotropic Young's modulus": 20, "isotropic Poisson's ratio": 0.0192, "elastic constant C₁₁": 21, "elastic constant C₁₂": 2.0, "elastic constant C₁₃": -2.4, "elastic constant C₃₃": 23, "elastic constant C₄₄": 3}, "vCPU_hours": 0.082, "longest_run": "Our DFT code, PBE relaxation in a fixed cell for the elastic constants (2 atoms, 29,808 k-points, 3 steps): 9 s on 16 vCPUs (AMD EPYC)"}, {"method": "PBEsol", "program": "our DFT code", "structure_from": "PBEsol", "calculation": "small strains", "values": {"bulk modulus": 125, "isotropic shear modulus": 160, "isotropic Young's modulus": 337, "isotropic Poisson's ratio": 0.0497, "elastic constant C₁₁": 320, "elastic constant C₁₂": 29.1, "elastic constant C₁₃": 9.6, "elastic constant C₃₃": 387, "elastic constant C₄₄": 167}, "minus_measured": {"bulk modulus": 11, "isotropic shear modulus": 9, "isotropic Young's modulus": 25, "isotropic Poisson's ratio": 0.0167, "elastic constant C₁₁": 26, "elastic constant C₁₂": 2.3, "elastic constant C₁₃": -4.4, "elastic constant C₃₃": 30, "elastic constant C₄₄": 5}, "vCPU_hours": 0.11, "longest_run": "Our DFT code, PBEsol relaxation in a fixed cell for the elastic constants (2 atoms, 29,808 k-points, 3 steps): 15 s on 16 vCPUs (AMD EPYC)"}, {"method": "PBEsol, Reuss's bound at 300 K, on the crystal relaxed again in that", "program": "Our DFT code; the learned potential PET-OMAD; the learned potential PET-MAD; the learned potential PET-OMat", "relaxed_again_from": "r²SCAN", "calculation": "quasi-harmonic phonons", "notes": ["Learned potentials only chose its wavevectors and screened its stability."], "values": {"bulk modulus": 117}, "details": {"bulk modulus": "and 123.8 at 0 K without vibrations"}, "minus_measured": {"bulk modulus": 3}, "vCPU_hours": 0.16, "longest_run": "Our DFT code, PBEsol relaxation (2 atoms, 15,979 k-points, 4 steps): 10 s on 4 vCPUs (Intel Xeon)"}, {"method": "revPBE", "program": "our DFT code", "structure_from": "revPBE", "calculation": "small strains", "values": {"bulk modulus": 119, "isotropic shear modulus": 153, "isotropic Young's modulus": 322, "isotropic Poisson's ratio": 0.0498, "elastic constant C₁₁": 305, "elastic constant C₁₂": 27.0, "elastic constant C₁₃": 10.8, "elastic constant C₃₃": 367, "elastic constant C₄₄": 160}, "minus_measured": {"bulk modulus": 5, "isotropic shear modulus": 2, "isotropic Young's modulus": 10, "isotropic Poisson's ratio": 0.0168, "elastic constant C₁₁": 11, "elastic constant C₁₂": 0.2, "elastic constant C₁₃": -3.2, "elastic constant C₃₃": 10, "elastic constant C₄₄": -2}, "vCPU_hours": 0.093, "longest_run": "Our DFT code, revPBE relaxation in a fixed cell for the elastic constants (2 atoms, 29,808 k-points, 3 steps): 9 s on 16 vCPUs (AMD EPYC)"}, {"method": "RPBE", "program": "our DFT code", "structure_from": "RPBE", "calculation": "small strains", "values": {"bulk modulus": 119, "isotropic shear modulus": 152, "isotropic Young's modulus": 320, "isotropic Poisson's ratio": 0.0504, "elastic constant C₁₁": 303, "elastic constant C₁₂": 27.0, "elastic constant C₁₃": 11.1, "elastic constant C₃₃": 366, "elastic constant C₄₄": 160}, "minus_measured": {"bulk modulus": 5, "isotropic shear modulus": 1, "isotropic Young's modulus": 8, "isotropic Poisson's ratio": 0.0174, "elastic constant C₁₁": 9, "elastic constant C₁₂": 0.2, "elastic constant C₁₃": -2.9, "elastic constant C₃₃": 9, "elastic constant C₄₄": -2}, "vCPU_hours": 0.082, "longest_run": "Our DFT code, RPBE relaxation in a fixed cell for the elastic constants (2 atoms, 29,808 k-points, 3 steps): 9 s on 16 vCPUs (AMD EPYC)"}], "GGAs with dispersion forces": [{"method": "BEEF-vdW", "program": "VASP 6.6.1", "structure_from": "BEEF-vdW", "calculation": "small strains", "values": {"bulk modulus": 125, "isotropic shear modulus": 157, "isotropic Young's modulus": 332, "isotropic Poisson's ratio": 0.0573, "elastic constant C₁₁": 305, "elastic constant C₁₂": 32.0, "elastic constant C₁₃": 11.9, "elastic constant C₃₃": 410, "elastic constant C₄₄": 167}, "minus_measured": {"bulk modulus": 11, "isotropic shear modulus": 6, "isotropic Young's modulus": 20, "isotropic Poisson's ratio": 0.0243, "elastic constant C₁₁": 11, "elastic constant C₁₂": 5.2, "elastic constant C₁₃": -2.1, "elastic constant C₃₃": 53, "elastic constant C₄₄": 5}}, {"method": "optB86b-vdW", "program": "VASP 6.6.1", "structure_from": "optB86b-vdW", "calculation": "small strains", "values": {"bulk modulus": 121, "isotropic shear modulus": 157, "isotropic Young's modulus": 328, "isotropic Poisson's ratio": 0.0476, "elastic constant C₁₁": 306, "elastic constant C₁₂": 24.6, "elastic constant C₁₃": 12.9, "elastic constant C₃₃": 381, "elastic constant C₄₄": 166}, "minus_measured": {"bulk modulus": 7, "isotropic shear modulus": 6, "isotropic Young's modulus": 16, "isotropic Poisson's ratio": 0.0146, "elastic constant C₁₁": 12, "elastic constant C₁₂": -2.2, "elastic constant C₁₃": -1.1, "elastic constant C₃₃": 24, "elastic constant C₄₄": 4}}, {"method": "optB88-vdW", "program": "VASP 6.6.1", "structure_from": "optB88-vdW", "calculation": "small strains", "values": {"bulk modulus": 121, "isotropic shear modulus": 155, "isotropic Young's modulus": 327, "isotropic Poisson's ratio": 0.0508, "elastic constant C₁₁": 302, "elastic constant C₁₂": 23.6, "elastic constant C₁₃": 17.0, "elastic constant C₃₃": 375, "elastic constant C₄₄": 167}, "minus_measured": {"bulk modulus": 7, "isotropic shear modulus": 4, "isotropic Young's modulus": 15, "isotropic Poisson's ratio": 0.0178, "elastic constant C₁₁": 8, "elastic constant C₁₂": -3.2, "elastic constant C₁₃": 3.0, "elastic constant C₃₃": 18, "elastic constant C₄₄": 5}}, {"method": "PBE+D3", "program": "our DFT code", "structure_from": "PBE+D3", "calculation": "small strains", "values": {"bulk modulus": 134, "isotropic shear modulus": 174, "isotropic Young's modulus": 365, "isotropic Poisson's ratio": 0.0458, "elastic constant C₁₁": 344, "elastic constant C₁₂": 32.8, "elastic constant C₁₃": 7.3, "elastic constant C₃₃": 425, "elastic constant C₄₄": 183}, "minus_measured": {"bulk modulus": 20, "isotropic shear modulus": 23, "isotropic Young's modulus": 53, "isotropic Poisson's ratio": 0.0128, "elastic constant C₁₁": 50, "elastic constant C₁₂": 6.0, "elastic constant C₁₃": -6.7, "elastic constant C₃₃": 68, "elastic constant C₄₄": 21}, "vCPU_hours": 0.078, "longest_run": "Our DFT code, PBE+D3 relaxation in a fixed cell for the elastic constants (2 atoms, 31,487 k-points, 3 steps): 8 s on 16 vCPUs (AMD EPYC)"}, {"method": "rev-vdW-DF2", "program": "VASP 6.6.1", "structure_from": "rev-vdW-DF2", "calculation": "small strains", "values": {"bulk modulus": 122, "isotropic shear modulus": 157, "isotropic Young's modulus": 329, "isotropic Poisson's ratio": 0.0493, "elastic constant C₁₁": 306, "elastic constant C₁₂": 25.0, "elastic constant C₁₃": 13.7, "elastic constant C₃₃": 382, "elastic constant C₄₄": 167}, "minus_measured": {"bulk modulus": 8, "isotropic shear modulus": 6, "isotropic Young's modulus": 17, "isotropic Poisson's ratio": 0.0163, "elastic constant C₁₁": 12, "elastic constant C₁₂": -1.8, "elastic constant C₁₃": -0.3, "elastic constant C₃₃": 25, "elastic constant C₄₄": 5}}, {"method": "revPBE+D3", "program": "our DFT code", "structure_from": "revPBE+D3", "calculation": "small strains", "values": {"bulk modulus": 140, "isotropic shear modulus": 190, "isotropic Young's modulus": 393, "isotropic Poisson's ratio": 0.0328, "elastic constant C₁₁": 371, "elastic constant C₁₂": 32.6, "elastic constant C₁₃": -1.3, "elastic constant C₃₃": 462, "elastic constant C₄₄": 198}, "minus_measured": {"bulk modulus": 26, "isotropic shear modulus": 39, "isotropic Young's modulus": 81, "isotropic Poisson's ratio": -0.0002, "elastic constant C₁₁": 77, "elastic constant C₁₂": 5.8, "elastic constant C₁₃": -15.3, "elastic constant C₃₃": 105, "elastic constant C₄₄": 36}, "vCPU_hours": 0.1, "longest_run": "Our DFT code, revPBE+D3 relaxation in a fixed cell for the elastic constants (2 atoms, 32,856 k-points, 3 steps): 11 s on 16 vCPUs (AMD EPYC)"}, {"method": "rVV10", "program": "VASP 6.6.1", "structure_from": "rVV10", "calculation": "small strains", "values": {"bulk modulus": 126, "isotropic shear modulus": 161, "isotropic Young's modulus": 339, "isotropic Poisson's ratio": 0.0525, "elastic constant C₁₁": 320, "elastic constant C₁₂": 29.5, "elastic constant C₁₃": 10.3, "elastic constant C₃₃": 398, "elastic constant C₄₄": 167}, "minus_measured": {"bulk modulus": 12, "isotropic shear modulus": 10, "isotropic Young's modulus": 27, "isotropic Poisson's ratio": 0.0195, "elastic constant C₁₁": 26, "elastic constant C₁₂": 2.7, "elastic constant C₁₃": -3.7, "elastic constant C₃₃": 41, "elastic constant C₄₄": 5}}, {"method": "vdW-DF-cx", "program": "VASP 6.6.1", "structure_from": "vdW-DF-cx", "calculation": "small strains", "values": {"bulk modulus": 115, "isotropic shear modulus": 154, "isotropic Young's modulus": 320, "isotropic Poisson's ratio": 0.0373, "elastic constant C₁₁": 300, "elastic constant C₁₂": 20.4, "elastic constant C₁₃": 9.1, "elastic constant C₃₃": 362, "elastic constant C₄₄": 163}, "minus_measured": {"bulk modulus": 1, "isotropic shear modulus": 3, "isotropic Young's modulus": 8, "isotropic Poisson's ratio": 0.0043, "elastic constant C₁₁": 6, "elastic constant C₁₂": -6.4, "elastic constant C₁₃": -4.9, "elastic constant C₃₃": 5, "elastic constant C₄₄": 1}}, {"method": "vdW-DF2", "program": "VASP 6.6.1", "structure_from": "vdW-DF2", "calculation": "small strains", "values": {"bulk modulus": 124, "isotropic shear modulus": 157, "isotropic Young's modulus": 332, "isotropic Poisson's ratio": 0.0533, "elastic constant C₁₁": 309, "elastic constant C₁₂": 24.6, "elastic constant C₁₃": 16.9, "elastic constant C₃₃": 383, "elastic constant C₄₄": 167}, "minus_measured": {"bulk modulus": 10, "isotropic shear modulus": 6, "isotropic Young's modulus": 20, "isotropic Poisson's ratio": 0.0203, "elastic constant C₁₁": 15, "elastic constant C₁₂": -2.2, "elastic constant C₁₃": 2.9, "elastic constant C₃₃": 26, "elastic constant C₄₄": 5}}, {"method": "vdW-DF3-opt2", "program": "VASP 6.6.1", "structure_from": "vdW-DF3-opt2", "calculation": "small strains", "values": {"bulk modulus": 123, "isotropic shear modulus": 158, "isotropic Young's modulus": 332, "isotropic Poisson's ratio": 0.05, "elastic constant C₁₁": 310, "elastic constant C₁₂": 25.5, "elastic constant C₁₃": 13.7, "elastic constant C₃₃": 385, "elastic constant C₄₄": 167}, "minus_measured": {"bulk modulus": 9, "isotropic shear modulus": 7, "isotropic Young's modulus": 20, "isotropic Poisson's ratio": 0.017, "elastic constant C₁₁": 16, "elastic constant C₁₂": -1.3, "elastic constant C₁₃": -0.3, "elastic constant C₃₃": 28, "elastic constant C₄₄": 5}}], "meta-GGAs": [{"method": "LAK", "program": "VASP 6.6.1", "structure_from": "LAK", "calculation": "small strains", "values": {"bulk modulus": 127, "isotropic shear modulus": 172, "isotropic Young's modulus": 355, "isotropic Poisson's ratio": 0.0335, "elastic constant C₁₁": 335, "elastic constant C₁₂": 26.2, "elastic constant C₁₃": 4.4, "elastic constant C₃₃": 404, "elastic constant C₄₄": 181}, "minus_measured": {"bulk modulus": 13, "isotropic shear modulus": 21, "isotropic Young's modulus": 43, "isotropic Poisson's ratio": 0.0005, "elastic constant C₁₁": 41, "elastic constant C₁₂": -0.6, "elastic constant C₁₃": -9.6, "elastic constant C₃₃": 47, "elastic constant C₄₄": 19}}, {"method": "MS2", "program": "VASP 6.6.1", "structure_from": "MS2", "calculation": "small strains", "values": {"bulk modulus": 127, "isotropic shear modulus": 168, "isotropic Young's modulus": 350, "isotropic Poisson's ratio": 0.0403, "elastic constant C₁₁": 328, "elastic constant C₁₂": 22.4, "elastic constant C₁₃": 16.1, "elastic constant C₃₃": 378, "elastic constant C₄₄": 182}, "minus_measured": {"bulk modulus": 13, "isotropic shear modulus": 17, "isotropic Young's modulus": 38, "isotropic Poisson's ratio": 0.0073, "elastic constant C₁₁": 34, "elastic constant C₁₂": -4.4, "elastic constant C₁₃": 2.1, "elastic constant C₃₃": 21, "elastic constant C₄₄": 20}}, {"method": "OFR2", "program": "VASP 6.6.1", "structure_from": "OFR2", "calculation": "small strains", "values": {"bulk modulus": 120, "isotropic shear modulus": 160, "isotropic Young's modulus": 332, "isotropic Poisson's ratio": 0.0396, "elastic constant C₁₁": 313, "elastic constant C₁₂": 25.9, "elastic constant C₁₃": 5.6, "elastic constant C₃₃": 385, "elastic constant C₄₄": 167}, "minus_measured": {"bulk modulus": 6, "isotropic shear modulus": 9, "isotropic Young's modulus": 20, "isotropic Poisson's ratio": 0.0066, "elastic constant C₁₁": 19, "elastic constant C₁₂": -0.9, "elastic constant C₁₃": -8.4, "elastic constant C₃₃": 28, "elastic constant C₄₄": 5}}, {"method": "revTPSS", "program": "VASP 6.6.1", "structure_from": "revTPSS", "calculation": "small strains", "values": {"bulk modulus": 123, "isotropic shear modulus": 161, "isotropic Young's modulus": 336, "isotropic Poisson's ratio": 0.045, "elastic constant C₁₁": 317, "elastic constant C₁₂": 27.3, "elastic constant C₁₃": 8.9, "elastic constant C₃₃": 388, "elastic constant C₄₄": 169}, "minus_measured": {"bulk modulus": 9, "isotropic shear modulus": 10, "isotropic Young's modulus": 24, "isotropic Poisson's ratio": 0.012, "elastic constant C₁₁": 23, "elastic constant C₁₂": 0.5, "elastic constant C₁₃": -5.1, "elastic constant C₃₃": 31, "elastic constant C₄₄": 7}}, {"method": "r²SCAN", "program": "our DFT code", "structure_from": "r²SCAN", "calculation": "small strains", "values": {"bulk modulus": 125, "isotropic shear modulus": 168, "isotropic Young's modulus": 348, "isotropic Poisson's ratio": 0.037, "elastic constant C₁₁": 330, "elastic constant C₁₂": 27.5, "elastic constant C₁₃": 2.9, "elastic constant C₃₃": 401, "elastic constant C₄₄": 174}, "minus_measured": {"bulk modulus": 11, "isotropic shear modulus": 17, "isotropic Young's modulus": 36, "isotropic Poisson's ratio": 0.004, "elastic constant C₁₁": 36, "elastic constant C₁₂": 0.7, "elastic constant C₁₃": -11.1, "elastic constant C₃₃": 44, "elastic constant C₄₄": 12}, "vCPU_hours": 0.23, "longest_run": "Our DFT code, r²SCAN relaxation in a fixed cell for the elastic constants (2 atoms, 29,808 k-points, 3 steps): 26 s on 16 vCPUs (Intel Xeon)"}, {"method": "r²SCAN", "program": "VASP 6.6.1", "structure_from": "r²SCAN", "calculation": "small strains", "values": {"bulk modulus": 125, "isotropic shear modulus": 167, "isotropic Young's modulus": 346, "isotropic Poisson's ratio": 0.0379, "elastic constant C₁₁": 326, "elastic constant C₁₂": 27.3, "elastic constant C₁₃": 4.4, "elastic constant C₃₃": 401, "elastic constant C₄₄": 175}, "minus_measured": {"bulk modulus": 11, "isotropic shear modulus": 16, "isotropic Young's modulus": 34, "isotropic Poisson's ratio": 0.0049, "elastic constant C₁₁": 32, "elastic constant C₁₂": 0.5, "elastic constant C₁₃": -9.6, "elastic constant C₃₃": 44, "elastic constant C₄₄": 13}}, {"method": "r²SCAN+D3", "program": "our DFT code", "structure_from": "r²SCAN+D3", "calculation": "small strains", "values": {"bulk modulus": 130, "isotropic shear modulus": 176, "isotropic Young's modulus": 364, "isotropic Poisson's ratio": 0.0329, "elastic constant C₁₁": 346, "elastic constant C₁₂": 28.2, "elastic constant C₁₃": -0.2, "elastic constant C₃₃": 422, "elastic constant C₄₄": 182}, "minus_measured": {"bulk modulus": 16, "isotropic shear modulus": 25, "isotropic Young's modulus": 52, "isotropic Poisson's ratio": -0.0001, "elastic constant C₁₁": 52, "elastic constant C₁₂": 1.4, "elastic constant C₁₃": -14.2, "elastic constant C₃₃": 65, "elastic constant C₄₄": 20}, "vCPU_hours": 0.17, "longest_run": "Our DFT code, r²SCAN+D3 relaxation in a fixed cell for the elastic constants (2 atoms, 29,808 k-points, 3 steps): 19 s on 16 vCPUs (Intel Xeon)"}, {"method": "r²SCAN+D4", "program": "our DFT code", "structure_from": "r²SCAN+D4", "calculation": "small strains", "values": {"bulk modulus": 126, "isotropic shear modulus": 170, "isotropic Young's modulus": 352, "isotropic Poisson's ratio": 0.0364, "elastic constant C₁₁": 334, "elastic constant C₁₂": 27.8, "elastic constant C₁₃": 2.3, "elastic constant C₃₃": 406, "elastic constant C₄₄": 176}, "minus_measured": {"bulk modulus": 12, "isotropic shear modulus": 19, "isotropic Young's modulus": 40, "isotropic Poisson's ratio": 0.0034, "elastic constant C₁₁": 40, "elastic constant C₁₂": 1.0, "elastic constant C₁₃": -11.7, "elastic constant C₃₃": 49, "elastic constant C₄₄": 14}, "vCPU_hours": 0.2, "longest_run": "Our DFT code, r²SCAN+D4 relaxation in a fixed cell for the elastic constants (2 atoms, 29,808 k-points, 3 steps): 20 s on 16 vCPUs (AMD EPYC)"}, {"method": "r²SCAN+rVV10", "program": "our DFT code", "structure_from": "r²SCAN+rVV10", "calculation": "small strains", "values": {"bulk modulus": 125, "isotropic shear modulus": 168, "isotropic Young's modulus": 348, "isotropic Poisson's ratio": 0.0367, "elastic constant C₁₁": 331, "elastic constant C₁₂": 27.5, "elastic constant C₁₃": 2.7, "elastic constant C₃₃": 402, "elastic constant C₄₄": 174}, "minus_measured": {"bulk modulus": 11, "isotropic shear modulus": 17, "isotropic Young's modulus": 36, "isotropic Poisson's ratio": 0.0037, "elastic constant C₁₁": 37, "elastic constant C₁₂": 0.7, "elastic constant C₁₃": -11.3, "elastic constant C₃₃": 45, "elastic constant C₄₄": 12}, "vCPU_hours": 0.22, "longest_run": "Our DFT code, r²SCAN+rVV10 relaxation in a fixed cell for the elastic constants (2 atoms, 29,808 k-points, 3 steps): 27 s on 16 vCPUs (Intel Xeon)"}, {"method": "r²SCAN, Reuss's bound at 300 K", "program": "Our DFT code; the learned potential PET-OMAD; the learned potential PET-MAD; the learned potential PET-OMat", "structure_from": "r²SCAN", "calculation": "quasi-harmonic phonons", "notes": ["Learned potentials only chose its wavevectors and screened its stability."], "values": {"bulk modulus": 117}, "details": {"bulk modulus": "and 124.3 at 0 K without vibrations"}, "minus_measured": {"bulk modulus": 3}, "vCPU_hours": 0.26, "longest_run": "Our DFT code, r²SCAN single point (8 atoms, 480 k-points): 18 s on 4 vCPUs (Intel Xeon)"}, {"method": "SCAN", "program": "VASP 6.6.1", "structure_from": "SCAN", "calculation": "small strains", "values": {"bulk modulus": 125, "isotropic shear modulus": 165, "isotropic Young's modulus": 344, "isotropic Poisson's ratio": 0.042, "elastic constant C₁₁": 322, "elastic constant C₁₂": 26.1, "elastic constant C₁₃": 11.9, "elastic constant C₃₃": 384, "elastic constant C₄₄": 177}, "minus_measured": {"bulk modulus": 11, "isotropic shear modulus": 14, "isotropic Young's modulus": 32, "isotropic Poisson's ratio": 0.009, "elastic constant C₁₁": 28, "elastic constant C₁₂": -0.7, "elastic constant C₁₃": -2.1, "elastic constant C₃₃": 27, "elastic constant C₄₄": 15}}], "hybrid functionals": [{"method": "B3LYP", "program": "our DFT code", "structure_from": "B3LYP", "calculation": "small strains in a hybrid", "notes": ["Our DFT code strained the relaxed crystal in B3LYP. Its stresses are corrected for a coarse k-mesh by runs of r²SCAN."], "caution": "Some of these results are doubtful; see the notes after them.", "values": {"bulk modulus": 124, "isotropic shear modulus": 163, "isotropic Young's modulus": 340, "isotropic Poisson's ratio": 0.0443, "elastic constant C₁₁": 310, "elastic constant C₁₂": 23.7, "elastic constant C₁₃": 17.2, "elastic constant C₃₃": 385, "elastic constant C₄₄": 179}, "minus_measured": {"bulk modulus": 10, "isotropic shear modulus": 12, "isotropic Young's modulus": 28, "isotropic Poisson's ratio": 0.0113, "elastic constant C₁₁": 16, "elastic constant C₁₂": -3.1, "elastic constant C₁₃": 3.2, "elastic constant C₃₃": 28, "elastic constant C₄₄": 17}, "vCPU_hours": 2.3, "longest_run": "Our DFT code, B3LYP relaxation in a fixed cell for the elastic constants (2 atoms, 3,179 k-points, 3 steps): 1.9 min on 16 vCPUs (AMD EPYC)", "notes_on_the_results": {"notes": ["With 4,332 k-points on the coarse mesh in place of 3,179, the bulk and shear moduli are 125 and 162 GPa, and single strains' stiffnesses move by up to 2%."]}}, {"method": "HSE06", "program": "our DFT code", "structure_from": "HSE06", "calculation": "small strains in HSE06", "notes": ["Our DFT code strained the relaxed crystal in HSE06. Its stresses are corrected for a coarse k-mesh by runs of r²SCAN."], "caution": "Some of these results are doubtful; see the notes after them.", "values": {"bulk modulus": 125, "isotropic shear modulus": 168, "isotropic Young's modulus": 348, "isotropic Poisson's ratio": 0.0361, "elastic constant C₁₁": 322, "elastic constant C₁₂": 25.2, "elastic constant C₁₃": 8.4, "elastic constant C₃₃": 400, "elastic constant C₄₄": 181}, "minus_measured": {"bulk modulus": 11, "isotropic shear modulus": 17, "isotropic Young's modulus": 36, "isotropic Poisson's ratio": 0.0031, "elastic constant C₁₁": 28, "elastic constant C₁₂": -1.6, "elastic constant C₁₃": -5.6, "elastic constant C₃₃": 43, "elastic constant C₄₄": 19}, "vCPU_hours": 2.0, "longest_run": "Our DFT code, HSE06 relaxation in a fixed cell for the elastic constants (2 atoms, 3,179 k-points, 2 steps): 77 s on 16 vCPUs (AMD EPYC)", "notes_on_the_results": {"notes": ["With 4,332 k-points on the coarse mesh in place of 3,179, the bulk and shear moduli are 125 and 167 GPa, and single strains' stiffnesses move by up to 1%."]}}, {"method": "HSE06+D3", "program": "our DFT code", "structure_from": "HSE06+D3", "calculation": "small strains in HSE06", "notes": ["Our DFT code strained the relaxed crystal in HSE06+D3. Its stresses are corrected for a coarse k-mesh by runs of r²SCAN+rVV10."], "caution": "Some of these results are doubtful; see the notes after them.", "values": {"bulk modulus": 136, "isotropic shear modulus": 184, "isotropic Young's modulus": 380, "isotropic Poisson's ratio": 0.0344, "elastic constant C₁₁": 351, "elastic constant C₁₂": 32.7, "elastic constant C₁₃": 3.8, "elastic constant C₃₃": 445, "elastic constant C₄₄": 199}, "minus_measured": {"bulk modulus": 22, "isotropic shear modulus": 33, "isotropic Young's modulus": 68, "isotropic Poisson's ratio": 0.0014, "elastic constant C₁₁": 57, "elastic constant C₁₂": 5.9, "elastic constant C₁₃": -10.2, "elastic constant C₃₃": 88, "elastic constant C₄₄": 37}, "vCPU_hours": 2.3, "longest_run": "Our DFT code, HSE06+D3 single point for the elastic constants (2 atoms, 4,719 k-points): 2.9 min on 16 vCPUs (Intel Xeon)", "notes_on_the_results": {"notes": ["With 4,719 k-points on the coarse mesh in place of 3,564, the bulk and shear moduli are 136 and 186 GPa, and single strains' stiffnesses move by up to 3%."]}}, {"method": "HSEsol", "program": "our DFT code", "structure_from": "HSEsol", "calculation": "small strains in a hybrid", "notes": ["Our DFT code strained the relaxed crystal in HSEsol. Its stresses are corrected for a coarse k-mesh by runs of r²SCAN."], "caution": "Some of these results are doubtful; see the notes after them.", "values": {"bulk modulus": 126, "isotropic shear modulus": 170, "isotropic Young's modulus": 352, "isotropic Poisson's ratio": 0.0347, "elastic constant C₁₁": 326, "elastic constant C₁₂": 25.8, "elastic constant C₁₃": 6.9, "elastic constant C₃₃": 405, "elastic constant C₄₄": 182}, "minus_measured": {"bulk modulus": 12, "isotropic shear modulus": 19, "isotropic Young's modulus": 40, "isotropic Poisson's ratio": 0.0017, "elastic constant C₁₁": 32, "elastic constant C₁₂": -1.0, "elastic constant C₁₃": -7.1, "elastic constant C₃₃": 48, "elastic constant C₄₄": 20}, "vCPU_hours": 1.9, "longest_run": "Our DFT code, HSEsol relaxation in a fixed cell for the elastic constants (2 atoms, 3,179 k-points, 2 steps): 89 s on 16 vCPUs (AMD EPYC)", "notes_on_the_results": {"notes": ["With 4,332 k-points on the coarse mesh in place of 3,179, the bulk and shear moduli are 126 and 169 GPa, and single strains' stiffnesses move by up to 1%."]}}, {"method": "PBE0", "program": "our DFT code", "structure_from": "PBE0", "calculation": "small strains in a hybrid", "notes": ["Our DFT code strained the relaxed crystal in PBE0. Its stresses are corrected for a coarse k-mesh by runs of r²SCAN."], "caution": "Some of these results are doubtful; see the notes after them.", "values": {"bulk modulus": 125, "isotropic shear modulus": 166, "isotropic Young's modulus": 345, "isotropic Poisson's ratio": 0.0408, "elastic constant C₁₁": 317, "elastic constant C₁₂": 33.7, "elastic constant C₁₃": 5.9, "elastic constant C₃₃": 407, "elastic constant C₄₄": 182}, "minus_measured": {"bulk modulus": 11, "isotropic shear modulus": 15, "isotropic Young's modulus": 33, "isotropic Poisson's ratio": 0.0078, "elastic constant C₁₁": 23, "elastic constant C₁₂": 6.9, "elastic constant C₁₃": -8.1, "elastic constant C₃₃": 50, "elastic constant C₄₄": 20}, "vCPU_hours": 1.7, "longest_run": "Our DFT code, PBE0 relaxation in a fixed cell for the elastic constants (2 atoms, 3,179 k-points, 2 steps): 85 s on 16 vCPUs (AMD EPYC)", "notes_on_the_results": {"notes": ["With 4,332 k-points on the coarse mesh in place of 3,179, the bulk and shear moduli are 126 and 169 GPa, and single strains' stiffnesses move by up to 8%."]}}, {"method": "r²SCAN0", "program": "our DFT code", "structure_from": "r²SCAN0", "calculation": "small strains in a hybrid", "notes": ["Our DFT code strained the relaxed crystal in r²SCAN0. Its stresses are corrected for a coarse k-mesh by runs of r²SCAN."], "caution": "Some of these results are doubtful; see the notes after them.", "values": {"bulk modulus": 125, "isotropic shear modulus": 167, "isotropic Young's modulus": 347, "isotropic Poisson's ratio": 0.0383, "elastic constant C₁₁": 318, "elastic constant C₁₂": 40.8, "elastic constant C₁₃": -1.4, "elastic constant C₃₃": 420, "elastic constant C₄₄": 184}, "minus_measured": {"bulk modulus": 11, "isotropic shear modulus": 16, "isotropic Young's modulus": 35, "isotropic Poisson's ratio": 0.0053, "elastic constant C₁₁": 24, "elastic constant C₁₂": 14.0, "elastic constant C₁₃": -15.4, "elastic constant C₃₃": 63, "elastic constant C₄₄": 22}, "vCPU_hours": 3.2, "longest_run": "Our DFT code, r²SCAN0 relaxation in a fixed cell for the elastic constants (2 atoms, 3,179 k-points, 4 steps): 3.4 min on 16 vCPUs (AMD EPYC)", "notes_on_the_results": {"notes": ["With 4,332 k-points on the coarse mesh in place of 3,179, the bulk and shear moduli are 126 and 174 GPa, and single strains' stiffnesses move by up to 13%."]}}, {"method": "r²SCANh", "program": "our DFT code", "structure_from": "r²SCANh", "calculation": "small strains in a hybrid", "notes": ["Our DFT code strained the relaxed crystal in r²SCANh. Its stresses are corrected for a coarse k-mesh by runs of r²SCAN."], "caution": "Some of these results are doubtful; see the notes after them.", "values": {"bulk modulus": 125, "isotropic shear modulus": 166, "isotropic Young's modulus": 346, "isotropic Poisson's ratio": 0.0392, "elastic constant C₁₁": 320, "elastic constant C₁₂": 34.9, "elastic constant C₁₃": 2.3, "elastic constant C₃₃": 409, "elastic constant C₄₄": 180}, "minus_measured": {"bulk modulus": 11, "isotropic shear modulus": 15, "isotropic Young's modulus": 34, "isotropic Poisson's ratio": 0.0062, "elastic constant C₁₁": 26, "elastic constant C₁₂": 8.1, "elastic constant C₁₃": -11.7, "elastic constant C₃₃": 52, "elastic constant C₄₄": 18}, "vCPU_hours": 4.2, "longest_run": "Our DFT code, r²SCANh relaxation in a fixed cell for the elastic constants (2 atoms, 3,179 k-points, 3 steps): 5.8 min on 16 vCPUs (AMD EPYC)", "notes_on_the_results": {"notes": ["With 4,332 k-points on the coarse mesh in place of 3,179, the bulk and shear moduli are 125 and 170 GPa, and single strains' stiffnesses move by up to 6%."]}}], "the RPA": [{"method": "RPA", "program": "our DFT code", "structure_from": "r²SCAN", "calculation": "the RPA on the bulk modulus", "uncertainty_of_the_calculation": {"bulk modulus": 5}, "values": {"bulk modulus": 123}, "minus_measured": {"bulk modulus": 9}, "vCPU_hours": 1.3, "longest_run": "Our DFT code, RPA@r²SCAN total energy at reduced cutoffs with its ground state (2 atoms, 196 k-points, 44 empty bands, 200 eV response cutoff): 49 s on 16 vCPUs (AMD EPYC)"}]}, "without_a_value": [{"methods": ["AFQMC on the volume, on r²SCAN in our DFT code"], "why": "Our set-up doesn't run it: As it's set up here, AFQMC walks closed shells at one k-point, so it takes only an insulator without moments, and this crystal isn't one."}, {"methods": ["quasi-harmonic phonons in a learned potential (potential: PET-OMat), on r²SCAN in our DFT code"], "why": "It ran, and gave no value of this that we count. Its report says: The bulk modulus, 122.3 GPa in the static crystal, changes far more steeply with that than a crystal's usually does. So the 37.8 GPa that it comes to when warm isn't counted as a result, and the coefficients, which are divided by it, are less sure."}], "notes_on_the_results": {"notes_on_several_methods": [{"methods": ["B3LYP", "HSE06", "HSE06+D3", "HSEsol", "PBE0", "r²SCAN0", "r²SCANh"], "note": "r²SCAN has next to no gap there, so that correction is rough."}]}}